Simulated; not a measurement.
{"formula": "Cu3SbSe3", "space_group": "Pnma", "property": "formation and cohesive energy", "units": {"formation energy": "eV per atom", "cohesive energy": "eV per atom"}, "notes": ["A measured enthalpy of formation is usually for about 298 K, and from the elements in their standard states. It includes zero-point motion and the heat that the compound and its elements take up from 0 K, which a calculated formation energy leaves out.", "The measured volume is a single paper's, mostly at room temperature, and other papers' can differ from it by 1 or 2%.", "The starting structure is a measured one from the Crystallography Open Database, with 28 atoms in the primitive cell.", "A method without structure_from relaxed the crystal itself. Its time sums all of its runs on this crystal, with any search of magnetic orders. A method with structure_from starts from that ground state, whose runs its time leaves out, and so does one with relaxed_again_from, which then relaxes the crystal by its own method. Runs on elements and free atoms, which many crystals share, are mostly left out too. Machines differ, so like runs' times can differ severalfold. K-points are counted before symmetry."], "measured": [{"quantity": "enthalpy of formation", "value": -0.243, "conditions": "at 298 K, by electromotive force measurements, taken here to be of the form with space group Pnma", "source": "quoted by Babanly et al., Kimya Problemleri, 2024"}, {"quantity": "cohesive energy", "value": 3.19, "conditions": "as an enthalpy, which we made from the first enthalpy of formation above and the elements' measured enthalpies of atomisation at 298 K", "source": "for the elements, Cox et al., CODATA Key Values for Thermodynamics, 1989; Li, A Compendium of Geochemistry, 2000, Table I-2, mostly from the NBS tables of 1982; Grønvold et al., The Actinide Chalcogenides, 1984, as quoted by Chandrasekharaiah and Margrave, J. Phys. Chem. Ref. Data 23, 499, 1994", "remark": "Vibrations, and the free atoms' spin–orbit coupling, usually put such a value below the cohesive energy that is calculated without them, most of all with light or with heavy elements."}], "calculated": {"the local density approximation": [{"method": "LDA", "program": "our DFT code", "notes": ["Its PAW files were made for PBE, and in tests two programs' LDA formation energies typically differed by 0.01 eV per atom, and by 0.02 in oxides."], "values": {"formation energy": -0.11}, "minus_measured": {"formation energy": 0.133}, "volume_above_measured_percent": -6.8, "vCPU_hours": 0.78, "longest_run": "Our DFT code, LDA single point (28 atoms, 96 k-points): 53 s on 4 vCPUs (AMD EPYC)"}], "GGAs": [{"method": "AM05", "program": "VASP 6.6.1", "values": {"formation energy": -0.115}, "minus_measured": {"formation energy": 0.128}, "volume_above_measured_percent": -2.7}, {"method": "BLYP", "program": "our DFT code", "values": {"formation energy": -0.145}, "minus_measured": {"formation energy": 0.098}, "volume_above_measured_percent": 14.0, "vCPU_hours": 1.3, "longest_run": "Our DFT code, BLYP relaxation (28 atoms, 24 k-points, 10 steps): 80 s on 16 vCPUs (AMD EPYC)"}, {"method": "PBE", "program": "VASP 6.6.1", "values": {"formation energy": -0.13}, "minus_measured": {"formation energy": 0.113}, "volume_above_measured_percent": 3.1}, {"method": "PBE", "program": "our DFT code", "values": {"formation energy": -0.129}, "minus_measured": {"formation energy": 0.114}, "volume_above_measured_percent": 3.0, "vCPU_hours": 1.2, "longest_run": "Our DFT code, PBE single point with band energies (28 atoms, 54 k-points, bands at 73 k-points): 1.9 min on 16 vCPUs (AMD EPYC)"}, {"method": "PBEsol", "program": "our DFT code", "values": {"formation energy": -0.118}, "minus_measured": {"formation energy": 0.125}, "volume_above_measured_percent": -3.7, "vCPU_hours": 0.75, "longest_run": "Our DFT code, PBEsol single point (28 atoms, 96 k-points): 55 s on 4 vCPUs (AMD EPYC)"}, {"method": "PBEsol", "program": "VASP 6.6.1", "values": {"formation energy": -0.119}, "minus_measured": {"formation energy": 0.124}, "volume_above_measured_percent": -3.4}, {"method": "revPBE", "program": "our DFT code", "values": {"formation energy": -0.101}, "minus_measured": {"formation energy": 0.142}, "volume_above_measured_percent": 6.4, "vCPU_hours": 1.0, "longest_run": "Our DFT code, revPBE relaxation (28 atoms, 24 k-points, 8 steps): 66 s on 16 vCPUs (AMD EPYC)"}, {"method": "RPBE", "program": "our DFT code", "values": {"formation energy": -0.097}, "minus_measured": {"formation energy": 0.146}, "volume_above_measured_percent": 7.9, "vCPU_hours": 0.97, "longest_run": "Our DFT code, RPBE relaxation (28 atoms, 24 k-points, 8 steps): 48 s on 16 vCPUs (Intel Xeon)"}], "GGAs with dispersion forces": [{"method": "BEEF-vdW", "program": "VASP 6.6.1", "values": {"formation energy": -0.136}, "minus_measured": {"formation energy": 0.107}, "volume_above_measured_percent": 7.1}, {"method": "optB86b-vdW", "program": "VASP 6.6.1", "values": {"formation energy": -0.115}, "minus_measured": {"formation energy": 0.128}, "volume_above_measured_percent": -1.4}, {"method": "optB88-vdW", "program": "VASP 6.6.1", "values": {"formation energy": -0.134}, "minus_measured": {"formation energy": 0.109}, "volume_above_measured_percent": 2.6}, {"method": "PBE+D3", "program": "our DFT code", "caution": "Some of these results are doubtful; see the notes after them.", "values": {"formation energy": -0.087}, "minus_measured": {"formation energy": 0.156}, "volume_above_measured_percent": -7.0, "vCPU_hours": 0.78, "longest_run": "Our DFT code, PBE+D3 single point (28 atoms, 96 k-points): 54 s on 4 vCPUs (AMD EPYC)", "notes_on_the_results": {"notes": ["Its relaxation moved far from the starting structure, so its bonding may differ from the real crystal's."]}}, {"method": "rev-vdW-DF2", "program": "VASP 6.6.1", "values": {"formation energy": -0.123}, "minus_measured": {"formation energy": 0.12}, "volume_above_measured_percent": -0.3}, {"method": "revPBE+D3", "program": "our DFT code", "caution": "Some of these results are doubtful; see the notes after them.", "values": {"formation energy": -0.061}, "minus_measured": {"formation energy": 0.182}, "volume_above_measured_percent": -10.7, "vCPU_hours": 0.92, "longest_run": "Our DFT code, revPBE+D3 relaxation (28 atoms, 24 k-points, 9 steps): 73 s on 16 vCPUs (AMD EPYC)", "notes_on_the_results": {"notes": ["Its relaxation moved far from the starting structure, so its bonding may differ from the real crystal's."]}}, {"method": "rVV10", "program": "VASP 6.6.1", "values": {"formation energy": -0.098}, "minus_measured": {"formation energy": 0.145}, "volume_above_measured_percent": 5.3}, {"method": "vdW-DF-cx", "program": "VASP 6.6.1", "values": {"formation energy": -0.105}, "minus_measured": {"formation energy": 0.138}, "volume_above_measured_percent": -2.8}, {"method": "vdW-DF2", "program": "VASP 6.6.1", "values": {"formation energy": -0.163}, "minus_measured": {"formation energy": 0.08}, "volume_above_measured_percent": 17.8}, {"method": "vdW-DF3-opt2", "program": "VASP 6.6.1", "values": {"formation energy": -0.122}, "minus_measured": {"formation energy": 0.121}, "volume_above_measured_percent": -0.9}], "meta-GGAs": [{"method": "LAK", "program": "VASP 6.6.1", "values": {"formation energy": -0.198}, "minus_measured": {"formation energy": 0.045}, "volume_above_measured_percent": 9.0}, {"method": "MS2", "program": "VASP 6.6.1", "values": {"formation energy": -0.077}, "minus_measured": {"formation energy": 0.166}, "volume_above_measured_percent": -2.7}, {"method": "OFR2", "program": "VASP 6.6.1", "notes": ["In our tests this functional took one or more elements, which it isn't run on, to energies that seem too low by over 0.1 eV per atom. A compound could do the same."], "values": {"formation energy": -0.145}, "minus_measured": {"formation energy": 0.098}, "volume_above_measured_percent": -2.8}, {"method": "r²SCAN", "program": "our DFT code", "values": {"formation energy": -0.18, "cohesive energy": 3.3}, "minus_measured": {"formation energy": 0.063, "cohesive energy": 0.11}, "volume_above_measured_percent": 0.2, "vCPU_hours": 1.5, "longest_run": "Our DFT code, r²SCAN single point with band energies (28 atoms, 54 k-points, bands at 73 k-points): 56 s on 16 vCPUs (AMD EPYC)"}, {"method": "r²SCAN", "program": "VASP 6.6.1", "values": {"formation energy": -0.183, "cohesive energy": 3.3}, "minus_measured": {"formation energy": 0.06, "cohesive energy": 0.11}, "volume_above_measured_percent": 0.2}, {"method": "r²SCAN", "program": "ABINIT 10.8.3", "values": {"formation energy": -0.178}, "minus_measured": {"formation energy": 0.065}, "volume_above_measured_percent": 0.4}, {"method": "r²SCAN+D3", "program": "our DFT code", "values": {"formation energy": -0.16}, "minus_measured": {"formation energy": 0.083}, "volume_above_measured_percent": -2.4, "vCPU_hours": 1.3, "longest_run": "Our DFT code, r²SCAN+D3 single point with band energies (28 atoms, 54 k-points, bands at 7 k-points): 47 s on 16 vCPUs (AMD EPYC)"}, {"method": "r²SCAN+D4", "program": "our DFT code", "values": {"formation energy": -0.171}, "minus_measured": {"formation energy": 0.072}, "volume_above_measured_percent": -1.6, "vCPU_hours": 1.3, "longest_run": "Our DFT code, r²SCAN+D4 single point (28 atoms, 96 k-points): 50 s on 16 vCPUs (AMD EPYC)"}, {"method": "r²SCAN+rVV10", "program": "our DFT code", "values": {"formation energy": -0.172, "cohesive energy": 3.5}, "minus_measured": {"formation energy": 0.071, "cohesive energy": 0.31}, "volume_above_measured_percent": -1.8, "vCPU_hours": 1.7, "longest_run": "Our DFT code, r²SCAN+rVV10 single point with band energies (28 atoms, 54 k-points, bands at 29 k-points): 65 s on 16 vCPUs (AMD EPYC)"}, {"method": "r²SCAN-L", "program": "VASP 6.6.1", "notes": ["In our tests this functional took one or more elements, which it isn't run on, to energies that seem too low by over 0.1 eV per atom. A compound could do the same."], "values": {"formation energy": -0.157}, "minus_measured": {"formation energy": 0.086}, "volume_above_measured_percent": 2.1}, {"method": "SCAN", "program": "VASP 6.6.1", "values": {"formation energy": -0.133}, "minus_measured": {"formation energy": 0.11}, "volume_above_measured_percent": -0.7}, {"method": "r²SCAN+rVV10, corrected for spin–orbit coupling", "program": "our DFT code", "structure_from": "r²SCAN+rVV10", "spin_orbit_shift_from": {"formation energy": "r²SCAN+rVV10+SOC in our DFT code"}, "values": {"formation energy": -0.169}, "minus_measured": {"formation energy": 0.074}, "vCPU_hours": 0.22, "longest_run": "Our DFT code, r²SCAN+rVV10+SOC single point with band energies (28 atoms, 24 k-points, bands at 15 k-points): 50 s on 16 vCPUs (AMD EPYC)"}, {"method": "r²SCAN, corrected for spin–orbit coupling", "program": "our DFT code", "structure_from": "r²SCAN", "spin_orbit_shift_from": {"formation energy": "r²SCAN+SOC in our DFT code"}, "values": {"formation energy": -0.177}, "minus_measured": {"formation energy": 0.066}, "vCPU_hours": 0.36, "longest_run": "Our DFT code, r²SCAN+SOC single point with band energies (28 atoms, 24 k-points, bands at 16 k-points): 80 s on 16 vCPUs (AMD EPYC)"}], "hybrid functionals": [{"method": "HSE06", "program": "our DFT code", "values": {"formation energy": -0.268}, "minus_measured": {"formation energy": -0.025}, "volume_above_measured_percent": 2.5, "vCPU_hours": 7.9, "longest_run": "Our DFT code, HSE06 single point (28 atoms, 12 k-points, spin-polarised): 4.0 min on 32 vCPUs (AMD EPYC)"}, {"method": "HSE06+D3", "program": "our DFT code", "values": {"formation energy": -0.218}, "minus_measured": {"formation energy": 0.025}, "volume_above_measured_percent": -5.3, "vCPU_hours": 11, "longest_run": "Our DFT code, HSE06+D3 single point (28 atoms, 12 k-points, spin-polarised): 5.6 min on 32 vCPUs (Intel Xeon)"}, {"method": "HSEsol", "program": "our DFT code", "values": {"formation energy": -0.267}, "minus_measured": {"formation energy": -0.024}, "volume_above_measured_percent": -2.3, "vCPU_hours": 31, "longest_run": "Our DFT code, HSEsol relaxation (28 atoms, 12 k-points, 8 steps): 20 min on 32 vCPUs (Intel Xeon)"}, {"method": "PBE0", "program": "our DFT code", "values": {"formation energy": -0.278}, "minus_measured": {"formation energy": -0.035}, "volume_above_measured_percent": 2.3, "vCPU_hours": 12, "longest_run": "Our DFT code, PBE0 single point (28 atoms, 12 k-points, spin-polarised): 9.8 min on 32 vCPUs (AMD EPYC)"}, {"method": "r²SCAN0", "program": "our DFT code", "values": {"formation energy": -0.324}, "minus_measured": {"formation energy": -0.081}, "volume_above_measured_percent": 1.3, "vCPU_hours": 11, "longest_run": "Our DFT code, r²SCAN0 single point (28 atoms, 12 k-points, spin-polarised): 6.8 min on 32 vCPUs (AMD EPYC)"}, {"method": "r²SCANh", "program": "our DFT code", "values": {"formation energy": -0.238}, "minus_measured": {"formation energy": 0.005}, "volume_above_measured_percent": 0.5, "vCPU_hours": 9.6, "longest_run": "Our DFT code, r²SCANh single point (28 atoms, 12 k-points, spin-polarised): 6.3 min on 32 vCPUs (AMD EPYC)"}, {"method": "HSE06, corrected for spin–orbit coupling", "program": "our DFT code", "structure_from": "HSE06", "spin_orbit_shift_from": {"formation energy": "r²SCAN+SOC in our DFT code"}, "values": {"formation energy": -0.264}, "minus_measured": {"formation energy": -0.021}, "vCPU_hours": 6.1, "longest_run": "Our DFT code, HSE06+SOC single point with band energies (28 atoms, 8 k-points, bands at 2 k-points): 11 min on 32 vCPUs (AMD EPYC)"}]}, "without_a_value": [{"methods": ["B3LYP in our DFT code"], "why": "It ran, and gave no value of this that we count. Its report says: Elemental Sb couldn't be calculated in B3LYP, so there is no formation energy."}]}